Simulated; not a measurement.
{"formula": "MnSO4", "space_group": "Cmcm", "property": "cell", "units": {"volume": "Å³ per atom", "a": "Å", "b": "Å", "c": "Å"}, "notes": ["The measured volume is a single paper's, mostly at room temperature, and other papers' can differ from it by 1 or 2%.", "A calculated cell leaves out zero-point and thermal expansion, unless its method names them.", "The starting structure is a measured one from the Crystallography Open Database, with 12 atoms in the primitive cell.", "The ground states with a U are in r²SCAN+U (U = 1.7 eV on Mn) and PBE+U (U = 3.9 eV on Mn).", "Each ground state has the lowest of a few collinear magnetic orders, which needn't be the real crystal's.", "A method without structure_from relaxed the crystal itself. Its time sums all of its runs on this crystal, with any search of magnetic orders. A method with structure_from starts from that ground state, whose runs its time leaves out, and so does one with relaxed_again_from, which then relaxes the crystal by its own method. Runs on elements and free atoms, which many crystals share, are mostly left out too. Machines differ, so like runs' times can differ severalfold. K-points are counted before symmetry."], "caution": "Some of these results are doubtful; see the notes after them.", "measured": [{"quantity": "volume", "value": 12.09, "conditions": "at an unlisted temperature", "source": "Neues Jahrbuch für Mineralogie. Monatshefte, page 210, 1958; COD 1538523"}, {"quantity": "a", "value": 5.267, "conditions": "at an unlisted temperature", "source": "Neues Jahrbuch für Mineralogie. Monatshefte, page 210, 1958; COD 1538523"}, {"quantity": "b", "value": 8.046, "conditions": "at an unlisted temperature", "source": "Neues Jahrbuch für Mineralogie. Monatshefte, page 210, 1958; COD 1538523"}, {"quantity": "c", "value": 6.848, "conditions": "at an unlisted temperature", "source": "Neues Jahrbuch für Mineralogie. Monatshefte, page 210, 1958; COD 1538523"}], "calculated": {"learned potentials": [{"method": "PET-OMATPES (a learned potential that was trained on r²SCAN), at its own relaxed structure and not DFT's", "program": "UPET 0.3.1; MACE 0.3.16; ASE 3.30", "calculation": "a look by learned potentials", "values": {"volume": 11.94}, "minus_measured": {"volume": -0.15}, "vCPU_hours": 1.6, "longest_run": "The learned potentials MACE-MPA-0, PET-MAD, PET-OMat and PET-OMATPES, relaxation in each (68 atoms): 3.0 min on 4 vCPUs (AMD EPYC)"}], "the local density approximation": [{"method": "LDA", "program": "our DFT code", "values": {"volume": 11.37, "a": 5.236, "b": 7.952, "c": 6.551}, "minus_measured": {"volume": -0.72, "a": -0.031, "b": -0.094, "c": -0.297}, "volume_above_measured_percent": -6.0, "magnetic_order": "antiferromagnetic", "vCPU_hours": 0.33, "longest_run": "Our DFT code, LDA single point (12 atoms, 384 k-points, spin-polarised): 14 s on 4 vCPUs (AMD EPYC)"}], "GGAs": [{"method": "AM05", "program": "VASP 6.6.1", "values": {"volume": 12.23, "a": 5.29, "b": 8.129, "c": 6.828}, "minus_measured": {"volume": 0.14, "a": 0.023, "b": 0.083, "c": -0.02}, "volume_above_measured_percent": 1.2, "magnetic_order": "antiferromagnetic"}, {"method": "BLYP", "program": "our DFT code", "values": {"volume": 13.06, "a": 5.375, "b": 8.298, "c": 7.027}, "minus_measured": {"volume": 0.97, "a": 0.108, "b": 0.252, "c": 0.179}, "volume_above_measured_percent": 8.0, "magnetic_order": "antiferromagnetic", "vCPU_hours": 0.31, "longest_run": "Our DFT code, BLYP single point (12 atoms, 240 k-points, spin-polarised): 15 s on 4 vCPUs (AMD EPYC)"}, {"method": "PBE", "program": "VASP 6.6.1", "values": {"volume": 12.6, "a": 5.332, "b": 8.195, "c": 6.92}, "minus_measured": {"volume": 0.51, "a": 0.065, "b": 0.149, "c": 0.072}, "volume_above_measured_percent": 4.2, "magnetic_order": "antiferromagnetic"}, {"method": "PBE", "program": "our DFT code", "values": {"volume": 12.61, "a": 5.336, "b": 8.199, "c": 6.917}, "minus_measured": {"volume": 0.52, "a": 0.069, "b": 0.153, "c": 0.069}, "volume_above_measured_percent": 4.3, "magnetic_order": "antiferromagnetic", "vCPU_hours": 0.25, "longest_run": "Our DFT code, PBE single point (12 atoms, 240 k-points, spin-polarised): 15 s on 4 vCPUs (AMD EPYC)"}, {"method": "PBEsol", "program": "our DFT code", "values": {"volume": 11.98, "a": 5.282, "b": 8.076, "c": 6.739}, "minus_measured": {"volume": -0.11, "a": 0.015, "b": 0.03, "c": -0.109}, "volume_above_measured_percent": -0.9, "magnetic_order": "antiferromagnetic", "vCPU_hours": 0.35, "longest_run": "Our DFT code, PBEsol relaxation (12 atoms, 288 k-points, spin-polarised, 6 steps): 28 s on 16 vCPUs (Intel Xeon)"}, {"method": "PBEsol", "program": "VASP 6.6.1", "values": {"volume": 11.99, "a": 5.28, "b": 8.073, "c": 6.75}, "minus_measured": {"volume": -0.1, "a": 0.013, "b": 0.027, "c": -0.098}, "volume_above_measured_percent": -0.9, "magnetic_order": "antiferromagnetic"}, {"method": "revPBE", "program": "our DFT code", "values": {"volume": 13.18, "a": 5.385, "b": 8.285, "c": 7.089}, "minus_measured": {"volume": 1.09, "a": 0.118, "b": 0.239, "c": 0.241}, "volume_above_measured_percent": 9.0, "magnetic_order": "antiferromagnetic", "vCPU_hours": 0.22, "longest_run": "Our DFT code, revPBE single point (12 atoms, 240 k-points, spin-polarised): 16 s on 4 vCPUs (AMD EPYC)"}, {"method": "RPBE", "program": "our DFT code", "values": {"volume": 13.33, "a": 5.402, "b": 8.309, "c": 7.128}, "minus_measured": {"volume": 1.24, "a": 0.135, "b": 0.263, "c": 0.28}, "volume_above_measured_percent": 10.2, "magnetic_order": "antiferromagnetic", "vCPU_hours": 0.26, "longest_run": "Our DFT code, RPBE single point (12 atoms, 240 k-points, spin-polarised): 15 s on 4 vCPUs (AMD EPYC)"}], "GGAs with dispersion forces": [{"method": "BEEF-vdW", "program": "VASP 6.6.1", "values": {"volume": 12.73, "a": 5.364, "b": 8.194, "c": 6.951}, "minus_measured": {"volume": 0.64, "a": 0.097, "b": 0.148, "c": 0.103}, "volume_above_measured_percent": 5.3, "magnetic_order": "antiferromagnetic"}, {"method": "optB86b-vdW", "program": "VASP 6.6.1", "values": {"volume": 12.0, "a": 5.326, "b": 8.032, "c": 6.735}, "minus_measured": {"volume": -0.09, "a": 0.059, "b": -0.014, "c": -0.113}, "volume_above_measured_percent": -0.7, "magnetic_order": "antiferromagnetic"}, {"method": "optB88-vdW", "program": "VASP 6.6.1", "values": {"volume": 12.09, "a": 5.335, "b": 8.054, "c": 6.752}, "minus_measured": {"volume": 0.0, "a": 0.068, "b": 0.008, "c": -0.096}, "volume_above_measured_percent": 0.0, "magnetic_order": "antiferromagnetic"}, {"method": "PBE+D3", "program": "our DFT code", "caution": "Some of these results are doubtful; see the notes after them.", "values": {"volume": 12.11, "a": 5.325, "b": 8.065, "c": 6.765}, "minus_measured": {"volume": 0.02, "a": 0.058, "b": 0.019, "c": -0.083}, "volume_above_measured_percent": 0.1, "magnetic_order": "antiferromagnetic", "vCPU_hours": 0.33, "longest_run": "Our DFT code, PBE+D3 single point (12 atoms, 288 k-points, spin-polarised): 18 s on 4 vCPUs (AMD EPYC)"}, {"method": "rev-vdW-DF2", "program": "VASP 6.6.1", "values": {"volume": 12.07, "a": 5.324, "b": 8.055, "c": 6.755}, "minus_measured": {"volume": -0.02, "a": 0.057, "b": 0.009, "c": -0.093}, "volume_above_measured_percent": -0.2, "magnetic_order": "antiferromagnetic"}, {"method": "revPBE+D3", "program": "our DFT code", "caution": "Some of these results are doubtful; see the notes after them.", "values": {"volume": 12.08, "a": 5.346, "b": 8.025, "c": 6.759}, "minus_measured": {"volume": -0.01, "a": 0.079, "b": -0.021, "c": -0.089}, "volume_above_measured_percent": -0.1, "magnetic_order": "antiferromagnetic", "vCPU_hours": 0.29, "longest_run": "Our DFT code, revPBE+D3 single point (12 atoms, 288 k-points, spin-polarised): 18 s on 4 vCPUs (AMD EPYC)"}, {"method": "rVV10", "program": "VASP 6.6.1", "values": {"volume": 12.22, "a": 5.349, "b": 8.086, "c": 6.779}, "minus_measured": {"volume": 0.13, "a": 0.082, "b": 0.04, "c": -0.069}, "volume_above_measured_percent": 1.0, "magnetic_order": "antiferromagnetic"}, {"method": "vdW-DF-cx", "program": "VASP 6.6.1", "values": {"volume": 11.98, "a": 5.318, "b": 8.028, "c": 6.735}, "minus_measured": {"volume": -0.11, "a": 0.051, "b": -0.018, "c": -0.113}, "volume_above_measured_percent": -0.9, "magnetic_order": "antiferromagnetic"}, {"method": "vdW-DF2", "program": "VASP 6.6.1", "values": {"volume": 12.82, "a": 5.399, "b": 8.223, "c": 6.932}, "minus_measured": {"volume": 0.73, "a": 0.132, "b": 0.177, "c": 0.084}, "volume_above_measured_percent": 6.0, "magnetic_order": "antiferromagnetic"}, {"method": "vdW-DF3-opt2", "program": "VASP 6.6.1", "values": {"volume": 11.97, "a": 5.316, "b": 8.033, "c": 6.727}, "minus_measured": {"volume": -0.12, "a": 0.049, "b": -0.013, "c": -0.121}, "volume_above_measured_percent": -1.0, "magnetic_order": "antiferromagnetic"}], "meta-GGAs": [{"method": "LAK", "program": "VASP 6.6.1", "values": {"volume": 12.18, "a": 5.287, "b": 8.087, "c": 6.836}, "minus_measured": {"volume": 0.09, "a": 0.02, "b": 0.041, "c": -0.012}, "volume_above_measured_percent": 0.7, "magnetic_order": "antiferromagnetic"}, {"method": "MS2", "program": "VASP 6.6.1", "values": {"volume": 12.07, "a": 5.269, "b": 8.073, "c": 6.81}, "minus_measured": {"volume": -0.02, "a": 0.002, "b": 0.027, "c": -0.038}, "volume_above_measured_percent": -0.2, "magnetic_order": "antiferromagnetic"}, {"method": "revTPSS", "program": "VASP 6.6.1", "values": {"volume": 12.26, "a": 5.298, "b": 8.121, "c": 6.84}, "minus_measured": {"volume": 0.17, "a": 0.031, "b": 0.075, "c": -0.008}, "volume_above_measured_percent": 1.4, "magnetic_order": "antiferromagnetic"}, {"method": "r²SCAN", "program": "our DFT code", "values": {"volume": 12.05, "a": 5.289, "b": 8.065, "c": 6.779}, "minus_measured": {"volume": -0.04, "a": 0.022, "b": 0.019, "c": -0.069}, "volume_above_measured_percent": -0.4, "magnetic_order": "antiferromagnetic", "vCPU_hours": 0.35, "longest_run": "Our DFT code, r²SCAN relaxation (12 atoms, 288 k-points, spin-polarised, 5 steps): 16 s on 16 vCPUs (Intel Xeon)"}, {"method": "r²SCAN", "program": "VASP 6.6.1", "values": {"volume": 12.05, "a": 5.28, "b": 8.055, "c": 6.8}, "minus_measured": {"volume": -0.04, "a": 0.013, "b": 0.009, "c": -0.048}, "volume_above_measured_percent": -0.3, "magnetic_order": "antiferromagnetic"}, {"method": "r²SCAN", "program": "ABINIT 10.8.3", "values": {"volume": 12.07, "a": 5.282, "b": 8.063, "c": 6.802}, "minus_measured": {"volume": -0.02, "a": 0.015, "b": 0.017, "c": -0.046}, "volume_above_measured_percent": -0.2, "magnetic_order": "antiferromagnetic"}, {"method": "r²SCAN+D3", "program": "our DFT code", "caution": "Some of these results are doubtful; see the notes after them.", "values": {"volume": 11.84, "a": 5.284, "b": 8.007, "c": 6.718}, "minus_measured": {"volume": -0.25, "a": 0.017, "b": -0.039, "c": -0.13}, "volume_above_measured_percent": -2.1, "magnetic_order": "antiferromagnetic", "vCPU_hours": 0.4, "longest_run": "Our DFT code, r²SCAN+D3 relaxation (12 atoms, 288 k-points, spin-polarised, 6 steps): 19 s on 16 vCPUs (AMD EPYC)"}, {"method": "r²SCAN+D4", "program": "our DFT code", "values": {"volume": 11.88, "a": 5.284, "b": 8.012, "c": 6.731}, "minus_measured": {"volume": -0.21, "a": 0.017, "b": -0.034, "c": -0.117}, "volume_above_measured_percent": -1.8, "magnetic_order": "antiferromagnetic", "vCPU_hours": 0.45, "longest_run": "Our DFT code, r²SCAN+D4 single point with band energies (12 atoms, 288 k-points, bands at 23 k-points, spin-polarised): 19 s on 16 vCPUs (Intel Xeon)"}, {"method": "r²SCAN+rVV10", "program": "our DFT code", "values": {"volume": 11.8, "a": 5.287, "b": 7.99, "c": 6.705}, "minus_measured": {"volume": -0.29, "a": 0.02, "b": -0.056, "c": -0.143}, "volume_above_measured_percent": -2.4, "magnetic_order": "antiferromagnetic", "vCPU_hours": 0.43, "longest_run": "Our DFT code, r²SCAN+rVV10 relaxation (12 atoms, 288 k-points, spin-polarised, 6 steps): 17 s on 16 vCPUs (Intel Xeon)"}, {"method": "SCAN", "program": "VASP 6.6.1", "values": {"volume": 11.94, "a": 5.265, "b": 8.027, "c": 6.778}, "minus_measured": {"volume": -0.15, "a": -0.002, "b": -0.019, "c": -0.07}, "volume_above_measured_percent": -1.3, "magnetic_order": "antiferromagnetic"}], "functionals with a Hubbard U": [{"method": "PBE+U", "program": "our DFT code", "values": {"volume": 12.83, "a": 5.331, "b": 8.244, "c": 7.007}, "minus_measured": {"volume": 0.74, "a": 0.064, "b": 0.198, "c": 0.159}, "volume_above_measured_percent": 6.1, "magnetic_order": "antiferromagnetic", "vCPU_hours": 0.24, "longest_run": "Our DFT code, PBE+U single point (12 atoms, 240 k-points, spin-polarised): 17 s on 4 vCPUs (AMD EPYC)"}, {"method": "r²SCAN+U", "program": "our DFT code", "values": {"volume": 12.14, "a": 5.285, "b": 8.078, "c": 6.826}, "minus_measured": {"volume": 0.05, "a": 0.018, "b": 0.032, "c": -0.022}, "volume_above_measured_percent": 0.4, "magnetic_order": "antiferromagnetic", "vCPU_hours": 0.43, "longest_run": "Our DFT code, r²SCAN+U single point (12 atoms, 288 k-points, spin-polarised): 83 s on 4 vCPUs (AMD EPYC 7R43)"}], "hybrid functionals": [{"method": "B3LYP", "program": "our DFT code", "values": {"volume": 12.64, "a": 5.313, "b": 8.225, "c": 6.944}, "minus_measured": {"volume": 0.55, "a": 0.046, "b": 0.179, "c": 0.096}, "volume_above_measured_percent": 4.6, "magnetic_order": "antiferromagnetic", "vCPU_hours": 1.2, "longest_run": "Our DFT code, B3LYP relaxation (12 atoms, 24 k-points, spin-polarised, 6 steps): 42 s on 16 vCPUs (Intel Xeon)"}, {"method": "HSE06", "program": "our DFT code", "values": {"volume": 12.32, "a": 5.279, "b": 8.133, "c": 6.887}, "minus_measured": {"volume": 0.23, "a": 0.012, "b": 0.087, "c": 0.039}, "volume_above_measured_percent": 1.9, "magnetic_order": "antiferromagnetic", "vCPU_hours": 1.1, "longest_run": "Our DFT code, HSE06 single point (12 atoms, 24 k-points, spin-polarised): 37 s on 16 vCPUs (AMD EPYC)"}, {"method": "HSE06+D3", "program": "our DFT code", "caution": "Some of these results are doubtful; see the notes after them.", "values": {"volume": 11.84, "a": 5.262, "b": 7.999, "c": 6.75}, "minus_measured": {"volume": -0.25, "a": -0.005, "b": -0.047, "c": -0.098}, "volume_above_measured_percent": -2.1, "magnetic_order": "antiferromagnetic", "vCPU_hours": 1.2, "longest_run": "Our DFT code, HSE06+D3 single point (12 atoms, 24 k-points, spin-polarised): 45 s on 16 vCPUs (AMD EPYC)"}, {"method": "HSEsol", "program": "our DFT code", "values": {"volume": 11.88, "a": 5.239, "b": 8.042, "c": 6.767}, "minus_measured": {"volume": -0.21, "a": -0.028, "b": -0.004, "c": -0.081}, "volume_above_measured_percent": -1.8, "magnetic_order": "antiferromagnetic", "vCPU_hours": 3.4, "longest_run": "Our DFT code, HSEsol relaxation (12 atoms, 24 k-points, spin-polarised, 6 steps): 4.0 min on 16 vCPUs (Intel Xeon)"}, {"method": "PBE0", "program": "our DFT code", "values": {"volume": 12.3, "a": 5.277, "b": 8.129, "c": 6.882}, "minus_measured": {"volume": 0.21, "a": 0.01, "b": 0.083, "c": 0.034}, "volume_above_measured_percent": 1.7, "magnetic_order": "antiferromagnetic", "vCPU_hours": 1.4, "longest_run": "Our DFT code, PBE0 single point (12 atoms, 24 k-points, spin-polarised): 53 s on 16 vCPUs (Intel Xeon)"}, {"method": "r²SCAN0", "program": "our DFT code", "values": {"volume": 11.96, "a": 5.255, "b": 8.044, "c": 6.79}, "minus_measured": {"volume": -0.13, "a": -0.012, "b": -0.002, "c": -0.058}, "volume_above_measured_percent": -1.1, "magnetic_order": "antiferromagnetic", "vCPU_hours": 1.3, "longest_run": "Our DFT code, r²SCAN0 single point (12 atoms, 24 k-points, spin-polarised): 56 s on 16 vCPUs (Intel Xeon)"}, {"method": "r²SCANh", "program": "our DFT code", "values": {"volume": 12.01, "a": 5.274, "b": 8.055, "c": 6.783}, "minus_measured": {"volume": -0.08, "a": 0.007, "b": 0.009, "c": -0.065}, "volume_above_measured_percent": -0.7, "magnetic_order": "antiferromagnetic", "vCPU_hours": 1.2, "longest_run": "Our DFT code, r²SCANh relaxation (12 atoms, 24 k-points, spin-polarised, 6 steps): 36 s on 16 vCPUs (Intel Xeon)"}]}, "without_a_value": [{"methods": ["r²SCAN-L in VASP"], "why": "Our set-up doesn't run it."}, {"methods": ["OFR2 in VASP"], "why": "Our set-up doesn't run it."}], "notes_on_the_results": {"notes_on_several_methods": [{"methods": ["PBE+D3", "revPBE+D3", "r²SCAN+D3", "HSE06+D3"], "note": "D3's coefficients change steeply with this crystal's size, which may have given it a false cell, energy, modulus or magnetic order."}]}}